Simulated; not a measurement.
{"formula": "Ag8GeS6", "space_group": "Pna2_1", "property": "cell", "units": {"volume": "Å³ per atom", "a": "Å", "b": "Å", "c": "Å"}, "notes": ["The measured volume is a single paper's, mostly at room temperature, and other papers' can differ from it by 1 or 2%.", "A calculated cell leaves out zero-point and thermal expansion, unless its method names them.", "The starting structure is a measured one from the Crystallography Open Database, with 60 atoms in the primitive cell.", "A method without structure_from relaxed the crystal itself. Its time sums all of its runs on this crystal, with any search of magnetic orders. A method with structure_from starts from that ground state, whose runs its time leaves out, and so does one with relaxed_again_from, which then relaxes the crystal by its own method. Runs on elements and free atoms, which many crystals share, are mostly left out too. Machines differ, so like runs' times can differ severalfold. K-points are counted before symmetry."], "caution": "Some of these results are doubtful; see the notes after them.", "measured": [{"quantity": "volume", "value": 19.99, "conditions": "at an unlisted temperature", "source": "Eulenberger, Monatshefte für Chemie - Chemical Monthly, 1977; COD 9009692"}, {"quantity": "a", "value": 15.149, "conditions": "at an unlisted temperature", "source": "Eulenberger, Monatshefte für Chemie - Chemical Monthly, 1977; COD 9009692"}, {"quantity": "b", "value": 7.476, "conditions": "at an unlisted temperature", "source": "Eulenberger, Monatshefte für Chemie - Chemical Monthly, 1977; COD 9009692"}, {"quantity": "c", "value": 10.589, "conditions": "at an unlisted temperature", "source": "Eulenberger, Monatshefte für Chemie - Chemical Monthly, 1977; COD 9009692"}], "calculated": {"the local density approximation": [{"method": "LDA", "program": "our DFT code", "caution": "Some of these results are doubtful; see the notes after them.", "values": {"volume": 18.4, "a": 14.713, "b": 7.243, "c": 10.357}, "minus_measured": {"volume": -1.59, "a": -0.436, "b": -0.233, "c": -0.232}, "volume_above_measured_percent": -8.0, "vCPU_hours": 3.0, "longest_run": "Our DFT code, LDA relaxation (60 atoms, 16 k-points, 7 steps): 3.1 min on 16 vCPUs (Intel Xeon)"}], "GGAs": [{"method": "AM05", "program": "VASP 6.6.1", "caution": "Some of these results are doubtful; see the notes after them.", "values": {"volume": 19.47, "a": 14.932, "b": 7.464, "c": 10.48}, "minus_measured": {"volume": -0.52, "a": -0.217, "b": -0.012, "c": -0.109}, "volume_above_measured_percent": -2.6}, {"method": "BLYP", "program": "our DFT code", "caution": "Some of these results are doubtful; see the notes after them.", "values": {"volume": 23.09, "a": 15.706, "b": 7.898, "c": 11.17}, "minus_measured": {"volume": 3.1, "a": 0.557, "b": 0.422, "c": 0.581}, "volume_above_measured_percent": 15.5, "vCPU_hours": 4.4, "longest_run": "Our DFT code, BLYP single point with band energies (60 atoms, 16 k-points, bands at 42 k-points): 7.6 min on 16 vCPUs (Intel Xeon)"}, {"method": "PBE", "program": "VASP 6.6.1", "caution": "Some of these results are doubtful; see the notes after them.", "values": {"volume": 20.87, "a": 15.289, "b": 7.63, "c": 10.735}, "minus_measured": {"volume": 0.88, "a": 0.14, "b": 0.154, "c": 0.146}, "volume_above_measured_percent": 4.4}, {"method": "PBE", "program": "our DFT code", "caution": "Some of these results are doubtful; see the notes after them.", "values": {"volume": 20.85, "a": 15.278, "b": 7.622, "c": 10.743}, "minus_measured": {"volume": 0.86, "a": 0.129, "b": 0.146, "c": 0.154}, "volume_above_measured_percent": 4.3, "vCPU_hours": 3.2, "longest_run": "Our DFT code, PBE single point (60 atoms, 32 k-points): 2.6 min on 16 vCPUs (Intel Xeon)"}, {"method": "PBEsol", "program": "our DFT code", "caution": "Some of these results are doubtful; see the notes after them.", "values": {"volume": 19.15, "a": 14.923, "b": 7.355, "c": 10.466}, "minus_measured": {"volume": -0.84, "a": -0.226, "b": -0.121, "c": -0.123}, "volume_above_measured_percent": -4.2, "vCPU_hours": 2.9, "longest_run": "Our DFT code, PBEsol single point with band energies (60 atoms, 24 k-points, bands at 64 k-points): 2.2 min on 16 vCPUs (AMD EPYC)"}, {"method": "PBEsol", "program": "VASP 6.6.1", "caution": "Some of these results are doubtful; see the notes after them.", "values": {"volume": 19.17, "a": 14.929, "b": 7.358, "c": 10.469}, "minus_measured": {"volume": -0.82, "a": -0.22, "b": -0.118, "c": -0.12}, "volume_above_measured_percent": -4.1}, {"method": "revPBE", "program": "our DFT code", "caution": "Some of these results are doubtful; see the notes after them.", "values": {"volume": 21.91, "a": 15.448, "b": 7.774, "c": 10.947}, "minus_measured": {"volume": 1.92, "a": 0.299, "b": 0.298, "c": 0.358}, "volume_above_measured_percent": 9.6, "vCPU_hours": 3.1, "longest_run": "Our DFT code, revPBE relaxation (60 atoms, 16 k-points, 7 steps): 3.3 min on 16 vCPUs (AMD EPYC)"}, {"method": "RPBE", "program": "our DFT code", "caution": "Some of these results are doubtful; see the notes after them.", "values": {"volume": 22.34, "a": 15.526, "b": 7.834, "c": 11.022}, "minus_measured": {"volume": 2.35, "a": 0.377, "b": 0.358, "c": 0.433}, "volume_above_measured_percent": 11.8, "vCPU_hours": 2.4, "longest_run": "Our DFT code, RPBE relaxation (60 atoms, 16 k-points, 7 steps): 96 s on 16 vCPUs (Intel Xeon)"}], "GGAs with dispersion forces": [{"method": "BEEF-vdW", "program": "VASP 6.6.1", "caution": "Some of these results are doubtful; see the notes after them.", "values": {"volume": 21.62, "a": 15.51, "b": 7.711, "c": 10.847}, "minus_measured": {"volume": 1.63, "a": 0.361, "b": 0.235, "c": 0.258}, "volume_above_measured_percent": 8.2}, {"method": "optB86b-vdW", "program": "VASP 6.6.1", "caution": "Some of these results are doubtful; see the notes after them.", "values": {"volume": 19.78, "a": 15.117, "b": 7.439, "c": 10.557}, "minus_measured": {"volume": -0.21, "a": -0.032, "b": -0.037, "c": -0.032}, "volume_above_measured_percent": -1.0}, {"method": "optB88-vdW", "program": "VASP 6.6.1", "caution": "Some of these results are doubtful; see the notes after them.", "values": {"volume": 20.43, "a": 15.289, "b": 7.518, "c": 10.666}, "minus_measured": {"volume": 0.44, "a": 0.14, "b": 0.042, "c": 0.077}, "volume_above_measured_percent": 2.2}, {"method": "PBE+D3", "program": "our DFT code", "values": {"volume": 19.39, "a": 15.028, "b": 7.357, "c": 10.522}, "minus_measured": {"volume": -0.6, "a": -0.121, "b": -0.119, "c": -0.067}, "volume_above_measured_percent": -3.0, "vCPU_hours": 2.8, "longest_run": "Our DFT code, PBE+D3 single point with band energies (60 atoms, 24 k-points, bands at 64 k-points): 2.1 min on 16 vCPUs (AMD EPYC)"}, {"method": "rev-vdW-DF2", "program": "VASP 6.6.1", "caution": "Some of these results are doubtful; see the notes after them.", "values": {"volume": 19.92, "a": 15.157, "b": 7.454, "c": 10.581}, "minus_measured": {"volume": -0.07, "a": 0.008, "b": -0.022, "c": -0.008}, "volume_above_measured_percent": -0.3}, {"method": "revPBE+D3", "program": "our DFT code", "values": {"volume": 18.92, "a": 14.915, "b": 7.255, "c": 10.491}, "minus_measured": {"volume": -1.07, "a": -0.234, "b": -0.221, "c": -0.098}, "volume_above_measured_percent": -5.3, "vCPU_hours": 3.7, "longest_run": "Our DFT code, revPBE+D3 relaxation (60 atoms, 16 k-points, 8 steps): 4.1 min on 16 vCPUs (Intel Xeon)"}, {"method": "rVV10", "program": "VASP 6.6.1", "caution": "Some of these results are doubtful; see the notes after them.", "values": {"volume": 20.85, "a": 15.416, "b": 7.561, "c": 10.732}, "minus_measured": {"volume": 0.86, "a": 0.267, "b": 0.085, "c": 0.143}, "volume_above_measured_percent": 4.3}, {"method": "vdW-DF-cx", "program": "VASP 6.6.1", "caution": "Some of these results are doubtful; see the notes after them.", "values": {"volume": 19.29, "a": 14.98, "b": 7.369, "c": 10.487}, "minus_measured": {"volume": -0.7, "a": -0.169, "b": -0.107, "c": -0.102}, "volume_above_measured_percent": -3.5}, {"method": "vdW-DF2", "program": "VASP 6.6.1", "caution": "Some of these results are doubtful; see the notes after them.", "values": {"volume": 23.49, "a": 15.922, "b": 7.924, "c": 11.172}, "minus_measured": {"volume": 3.5, "a": 0.773, "b": 0.448, "c": 0.583}, "volume_above_measured_percent": 17.5}, {"method": "vdW-DF3-opt2", "program": "VASP 6.6.1", "caution": "Some of these results are doubtful; see the notes after them.", "values": {"volume": 19.77, "a": 15.118, "b": 7.428, "c": 10.565}, "minus_measured": {"volume": -0.22, "a": -0.031, "b": -0.048, "c": -0.024}, "volume_above_measured_percent": -1.1}], "meta-GGAs": [{"method": "LAK", "program": "VASP 6.6.1", "values": {"volume": 21.99, "a": 15.609, "b": 7.75, "c": 10.905}, "minus_measured": {"volume": 2.0, "a": 0.46, "b": 0.274, "c": 0.316}, "volume_above_measured_percent": 10.0}, {"method": "MS2", "program": "VASP 6.6.1", "caution": "Some of these results are doubtful; see the notes after them.", "values": {"volume": 19.66, "a": 15.016, "b": 7.485, "c": 10.497}, "minus_measured": {"volume": -0.33, "a": -0.133, "b": 0.009, "c": -0.092}, "volume_above_measured_percent": -1.6}, {"method": "OFR2", "program": "VASP 6.6.1", "caution": "Some of these results are doubtful; see the notes after them.", "values": {"volume": 19.51, "a": 15.046, "b": 7.399, "c": 10.517}, "minus_measured": {"volume": -0.48, "a": -0.103, "b": -0.077, "c": -0.072}, "volume_above_measured_percent": -2.4}, {"method": "revTPSS", "program": "VASP 6.6.1", "caution": "Some of these results are doubtful; see the notes after them.", "values": {"volume": 19.31, "a": 15.131, "b": 7.359, "c": 10.408}, "minus_measured": {"volume": -0.68, "a": -0.018, "b": -0.117, "c": -0.181}, "volume_above_measured_percent": -3.4}, {"method": "r²SCAN", "program": "our DFT code", "values": {"volume": 20.13, "a": 15.187, "b": 7.489, "c": 10.618}, "minus_measured": {"volume": 0.14, "a": 0.038, "b": 0.013, "c": 0.029}, "volume_above_measured_percent": 0.7, "vCPU_hours": 3.1, "longest_run": "Our DFT code, r²SCAN single point with band energies (60 atoms, 24 k-points, bands at 58 k-points): 2.9 min on 16 vCPUs (AMD EPYC)"}, {"method": "r²SCAN", "program": "VASP 6.6.1", "values": {"volume": 20.14, "a": 15.201, "b": 7.482, "c": 10.625}, "minus_measured": {"volume": 0.15, "a": 0.052, "b": 0.006, "c": 0.036}, "volume_above_measured_percent": 0.8}, {"method": "r²SCAN+D3", "program": "our DFT code", "values": {"volume": 19.55, "a": 15.071, "b": 7.398, "c": 10.519}, "minus_measured": {"volume": -0.44, "a": -0.078, "b": -0.078, "c": -0.07}, "volume_above_measured_percent": -2.2, "vCPU_hours": 5.3, "longest_run": "Our DFT code, r²SCAN+D3 relaxation (60 atoms, 12 k-points, 6 steps): 4.2 min on 16 vCPUs (Intel Xeon)"}, {"method": "r²SCAN+D4", "program": "our DFT code", "values": {"volume": 19.7, "a": 15.104, "b": 7.421, "c": 10.545}, "minus_measured": {"volume": -0.29, "a": -0.045, "b": -0.055, "c": -0.044}, "volume_above_measured_percent": -1.4, "vCPU_hours": 3.4, "longest_run": "Our DFT code, r²SCAN+D4 single point with band energies (60 atoms, 24 k-points, bands at 14 k-points): 3.8 min on 16 vCPUs (Intel Xeon)"}, {"method": "r²SCAN+rVV10", "program": "our DFT code", "values": {"volume": 19.6, "a": 15.084, "b": 7.407, "c": 10.527}, "minus_measured": {"volume": -0.39, "a": -0.065, "b": -0.069, "c": -0.062}, "volume_above_measured_percent": -1.9, "vCPU_hours": 2.9, "longest_run": "Our DFT code, r²SCAN+rVV10 single point with band energies (60 atoms, 24 k-points, bands at 58 k-points): 2.5 min on 16 vCPUs (AMD EPYC)"}, {"method": "r²SCAN-L", "program": "VASP 6.6.1", "values": {"volume": 20.46, "a": 15.286, "b": 7.527, "c": 10.672}, "minus_measured": {"volume": 0.47, "a": 0.137, "b": 0.051, "c": 0.083}, "volume_above_measured_percent": 2.4}, {"method": "SCAN", "program": "VASP 6.6.1", "caution": "Some of these results are doubtful; see the notes after them.", "values": {"volume": 19.96, "a": 15.137, "b": 7.482, "c": 10.572}, "minus_measured": {"volume": -0.03, "a": -0.012, "b": 0.006, "c": -0.017}, "volume_above_measured_percent": -0.2}], "hybrid functionals": [{"method": "B3LYP", "program": "our DFT code", "caution": "Some of these results are doubtful; see the notes after them.", "values": {"volume": 22.46, "a": 15.578, "b": 7.861, "c": 11.002}, "minus_measured": {"volume": 2.47, "a": 0.429, "b": 0.385, "c": 0.413}, "volume_above_measured_percent": 12.4, "vCPU_hours": 29, "longest_run": "Our DFT code, B3LYP single point (60 atoms, 4 k-points): 25 min on 32 vCPUs (Intel Xeon)"}, {"method": "HSE06", "program": "our DFT code", "values": {"volume": 20.63, "a": 15.257, "b": 7.578, "c": 10.705}, "minus_measured": {"volume": 0.64, "a": 0.108, "b": 0.102, "c": 0.116}, "volume_above_measured_percent": 3.2, "vCPU_hours": 10.0, "longest_run": "Our DFT code, HSE06 single point (60 atoms, 4 k-points): 8.4 min on 32 vCPUs (AMD EPYC)"}, {"method": "HSE06+D3", "program": "our DFT code", "values": {"volume": 19.12, "a": 14.967, "b": 7.348, "c": 10.432}, "minus_measured": {"volume": -0.87, "a": -0.182, "b": -0.128, "c": -0.157}, "volume_above_measured_percent": -4.3, "vCPU_hours": 14, "longest_run": "Our DFT code, HSE06+D3 single point (60 atoms, 4 k-points): 8.9 min on 32 vCPUs (AMD EPYC)"}, {"method": "HSEsol", "program": "our DFT code", "values": {"volume": 19.48, "a": 15.012, "b": 7.414, "c": 10.502}, "minus_measured": {"volume": -0.51, "a": -0.137, "b": -0.062, "c": -0.087}, "volume_above_measured_percent": -2.5, "vCPU_hours": 33, "longest_run": "Our DFT code, HSEsol relaxation (60 atoms, 4 k-points, 8 steps): 32 min on 32 vCPUs (AMD EPYC)"}, {"method": "PBE0", "program": "our DFT code", "values": {"volume": 20.58, "a": 15.251, "b": 7.571, "c": 10.695}, "minus_measured": {"volume": 0.59, "a": 0.102, "b": 0.095, "c": 0.106}, "volume_above_measured_percent": 3.0, "vCPU_hours": 19, "longest_run": "Our DFT code, PBE0 single point (60 atoms, 4 k-points): 18 min on 32 vCPUs (Intel Xeon)"}, {"method": "r²SCAN0", "program": "our DFT code", "values": {"volume": 20.26, "a": 15.208, "b": 7.511, "c": 10.641}, "minus_measured": {"volume": 0.27, "a": 0.059, "b": 0.035, "c": 0.052}, "volume_above_measured_percent": 1.4, "vCPU_hours": 15, "longest_run": "Our DFT code, r²SCAN0 single point (60 atoms, 4 k-points): 6.6 min on 32 vCPUs (AMD EPYC)"}, {"method": "r²SCANh", "program": "our DFT code", "values": {"volume": 20.18, "a": 15.19, "b": 7.501, "c": 10.624}, "minus_measured": {"volume": 0.19, "a": 0.041, "b": 0.025, "c": 0.035}, "volume_above_measured_percent": 0.9, "vCPU_hours": 9.7, "longest_run": "Our DFT code, r²SCANh single point (60 atoms, 4 k-points): 5.4 min on 32 vCPUs (AMD EPYC)"}]}, "without_a_value": [{"methods": ["HSE06 in VASP"], "why": "It gave no result. The cell is over our size limit for HSE06 in VASP, which counts its volume, electrons and k-points."}, {"methods": ["r²SCAN in ABINIT"], "why": "It gave no result. Our own script stopped ABINIT's run of band energies, because its log had been silent for 30 minutes. But ABINIT logs only the first k-point of such a run, so it was probably still working. That is listed as an error, though the stop was ours."}], "notes_on_the_results": {"notes_on_several_methods": [{"methods": ["LDA", "AM05", "BLYP", "PBE", "PBEsol", "revPBE", "RPBE", "BEEF-vdW", "optB86b-vdW", "optB88-vdW", "rev-vdW-DF2", "rVV10", "vdW-DF-cx", "vdW-DF2", "vdW-DF3-opt2", "MS2", "OFR2", "revTPSS", "SCAN", "B3LYP"], "note": "Its relaxation moved far from the starting structure, so its bonding may differ from the real crystal's."}]}}